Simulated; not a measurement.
{"formula": "MgNb2O6", "space_group": "Pbcn", "property": "cell", "units": {"volume": "Å³ per atom", "a": "Å", "b": "Å", "c": "Å"}, "notes": ["The measured volume is a single paper's, mostly at room temperature, and other papers' can differ from it by 1 or 2%.", "A calculated cell leaves out zero-point and thermal expansion, unless its method names them.", "The starting structure is a measured one from the Crystallography Open Database, with 36 atoms in the primitive cell.", "A method without structure_from relaxed the crystal itself. Its time sums all of its runs on this crystal, with any search of magnetic orders. A method with structure_from starts from that ground state, whose runs its time leaves out, and so does one with relaxed_again_from, which then relaxes the crystal by its own method. Runs on elements and free atoms, which many crystals share, are mostly left out too. Machines differ, so like runs' times can differ severalfold. K-points are counted before symmetry."], "measured": [{"quantity": "volume", "value": 11.31, "conditions": "at an unlisted temperature", "source": "Pagola et al., Journal of Solid State Chemistry, 1997; COD 9012222"}, {"quantity": "a", "value": 14.188, "conditions": "at an unlisted temperature", "source": "Pagola et al., Journal of Solid State Chemistry, 1997; COD 9012222"}, {"quantity": "b", "value": 5.7, "conditions": "at an unlisted temperature", "source": "Pagola et al., Journal of Solid State Chemistry, 1997; COD 9012222"}, {"quantity": "c", "value": 5.033, "conditions": "at an unlisted temperature", "source": "Pagola et al., Journal of Solid State Chemistry, 1997; COD 9012222"}], "calculated": {"the local density approximation": [{"method": "LDA", "program": "dft", "values": {"volume": 10.95, "a": 14.078, "b": 5.632, "c": 4.973}, "minus_measured": {"volume": -0.36, "a": -0.11, "b": -0.068, "c": -0.06}, "volume_above_measured_percent": -3.1, "vCPU_hours": 0.3, "longest_run": "LDA single point (36 atoms, 100 k-points): 30 s on 4 vCPUs (AMD EPYC)"}], "GGAs": [{"method": "BLYP", "program": "dft", "values": {"volume": 11.99, "a": 14.415, "b": 5.853, "c": 5.117}, "minus_measured": {"volume": 0.68, "a": 0.227, "b": 0.153, "c": 0.084}, "volume_above_measured_percent": 6.1, "vCPU_hours": 0.34, "longest_run": "BLYP single point (36 atoms, 100 k-points): 34 s on 4 vCPUs (AMD EPYC)"}, {"method": "PBE", "program": "dft", "values": {"volume": 11.68, "a": 14.331, "b": 5.79, "c": 5.067}, "minus_measured": {"volume": 0.37, "a": 0.143, "b": 0.09, "c": 0.034}, "volume_above_measured_percent": 3.3, "vCPU_hours": 0.38, "longest_run": "PBE single point (36 atoms, 100 k-points): 36 s on 4 vCPUs (AMD EPYC)"}, {"method": "PBEsol", "program": "dft", "values": {"volume": 11.3, "a": 14.214, "b": 5.705, "c": 5.017}, "minus_measured": {"volume": -0.01, "a": 0.026, "b": 0.005, "c": -0.016}, "volume_above_measured_percent": -0.1, "vCPU_hours": 0.27, "longest_run": "PBEsol single point (36 atoms, 24 k-points, spin-polarised): 26 s on 4 vCPUs (AMD EPYC)"}, {"method": "revPBE", "program": "dft", "values": {"volume": 11.94, "a": 14.431, "b": 5.847, "c": 5.095}, "minus_measured": {"volume": 0.63, "a": 0.243, "b": 0.147, "c": 0.062}, "volume_above_measured_percent": 5.6, "vCPU_hours": 0.3, "longest_run": "revPBE single point (36 atoms, 100 k-points): 42 s on 4 vCPUs (AMD EPYC)"}, {"method": "RPBE", "program": "dft", "values": {"volume": 12.03, "a": 14.46, "b": 5.867, "c": 5.106}, "minus_measured": {"volume": 0.72, "a": 0.272, "b": 0.167, "c": 0.073}, "volume_above_measured_percent": 6.4, "vCPU_hours": 0.28, "longest_run": "RPBE single point with band energies (36 atoms, 24 k-points, bands at 19 k-points): 31 s on 4 vCPUs (AMD EPYC)"}], "GGAs with dispersion forces": [{"method": "PBE+D3", "program": "dft", "values": {"volume": 11.41, "a": 14.228, "b": 5.733, "c": 5.035}, "minus_measured": {"volume": 0.1, "a": 0.04, "b": 0.033, "c": 0.002}, "volume_above_measured_percent": 0.9, "vCPU_hours": 0.29, "longest_run": "PBE+D3 single point with band energies (36 atoms, 24 k-points, bands at 19 k-points): 28 s on 4 vCPUs (AMD EPYC)"}, {"method": "revPBE+D3", "program": "dft", "values": {"volume": 11.39, "a": 14.216, "b": 5.733, "c": 5.033}, "minus_measured": {"volume": 0.08, "a": 0.028, "b": 0.033, "c": 0.0}, "volume_above_measured_percent": 0.8, "vCPU_hours": 0.27, "longest_run": "revPBE+D3 single point with band energies (36 atoms, 24 k-points, bands at 19 k-points): 28 s on 4 vCPUs (AMD EPYC)"}], "meta-GGAs": [{"method": "r²SCAN", "program": "dft", "values": {"volume": 11.35, "a": 14.218, "b": 5.716, "c": 5.028}, "minus_measured": {"volume": 0.04, "a": 0.03, "b": 0.016, "c": -0.005}, "volume_above_measured_percent": 0.4, "vCPU_hours": 0.32, "longest_run": "r²SCAN single point (36 atoms, 24 k-points, spin-polarised): 27 s on 4 vCPUs (AMD EPYC)"}, {"method": "r²SCAN+D3", "program": "dft", "values": {"volume": 11.23, "a": 14.177, "b": 5.691, "c": 5.013}, "minus_measured": {"volume": -0.08, "a": -0.011, "b": -0.009, "c": -0.02}, "volume_above_measured_percent": -0.6, "vCPU_hours": 0.34, "longest_run": "r²SCAN+D3 single point (36 atoms, 24 k-points, spin-polarised): 26 s on 4 vCPUs (AMD EPYC)"}, {"method": "r²SCAN+D4", "program": "dft", "values": {"volume": 11.27, "a": 14.188, "b": 5.698, "c": 5.017}, "minus_measured": {"volume": -0.04, "a": 0.0, "b": -0.002, "c": -0.016}, "volume_above_measured_percent": -0.4, "vCPU_hours": 0.42, "longest_run": "r²SCAN+D4 relaxation (36 atoms, 24 k-points, 7 steps): 35 s on 16 vCPUs (Intel Xeon)"}, {"method": "r²SCAN+rVV10", "program": "dft", "values": {"volume": 11.24, "a": 14.183, "b": 5.691, "c": 5.015}, "minus_measured": {"volume": -0.07, "a": -0.005, "b": -0.009, "c": -0.018}, "volume_above_measured_percent": -0.5, "vCPU_hours": 0.37, "longest_run": "r²SCAN+rVV10 single point (36 atoms, 24 k-points, spin-polarised): 15 s on 16 vCPUs (Intel Xeon)"}], "hybrid functionals": [{"method": "B3LYP", "program": "dft", "values": {"volume": 11.59, "a": 14.268, "b": 5.776, "c": 5.064}, "minus_measured": {"volume": 0.28, "a": 0.08, "b": 0.076, "c": 0.031}, "volume_above_measured_percent": 2.5, "vCPU_hours": 1.2, "longest_run": "B3LYP single point with band energies (36 atoms, 18 k-points, bands at 1 k-point): 2.2 min on 16 vCPUs (Intel Xeon)"}, {"method": "HSE06", "program": "dft", "values": {"volume": 11.3, "a": 14.198, "b": 5.71, "c": 5.018}, "minus_measured": {"volume": -0.01, "a": 0.01, "b": 0.01, "c": -0.015}, "volume_above_measured_percent": 0.0, "vCPU_hours": 0.89, "longest_run": "HSE06 relaxation (36 atoms, 8 k-points, 6 steps): 50 s on 16 vCPUs (AMD EPYC)"}, {"method": "HSE06+D3", "program": "dft", "values": {"volume": 11.01, "a": 14.095, "b": 5.646, "c": 4.982}, "minus_measured": {"volume": -0.3, "a": -0.093, "b": -0.054, "c": -0.051}, "volume_above_measured_percent": -2.6, "vCPU_hours": 0.84, "longest_run": "HSE06+D3 relaxation (36 atoms, 8 k-points, 6 steps): 41 s on 16 vCPUs (AMD EPYC)"}, {"method": "HSEsol", "program": "dft", "values": {"volume": 11.05, "a": 14.116, "b": 5.653, "c": 4.985}, "minus_measured": {"volume": -0.26, "a": -0.072, "b": -0.047, "c": -0.048}, "volume_above_measured_percent": -2.3, "vCPU_hours": 3.6, "longest_run": "HSEsol single point with band energies (36 atoms, 18 k-points, bands at 3 k-points): 6.7 min on 16 vCPUs (Intel Xeon)"}, {"method": "PBE0", "program": "dft", "values": {"volume": 11.3, "a": 14.198, "b": 5.708, "c": 5.018}, "minus_measured": {"volume": -0.01, "a": 0.01, "b": 0.008, "c": -0.015}, "volume_above_measured_percent": -0.1, "vCPU_hours": 0.76, "longest_run": "PBE0 relaxation (36 atoms, 8 k-points, 6 steps): 47 s on 16 vCPUs (AMD EPYC)"}, {"method": "r²SCAN0", "program": "dft", "values": {"volume": 11.13, "a": 14.141, "b": 5.668, "c": 4.998}, "minus_measured": {"volume": -0.18, "a": -0.047, "b": -0.032, "c": -0.035}, "volume_above_measured_percent": -1.6, "vCPU_hours": 0.88, "longest_run": "r²SCAN0 relaxation (36 atoms, 8 k-points, 6 steps): 71 s on 16 vCPUs (AMD EPYC)"}, {"method": "r²SCANh", "program": "dft", "values": {"volume": 11.26, "a": 14.187, "b": 5.696, "c": 5.015}, "minus_measured": {"volume": -0.05, "a": -0.001, "b": -0.004, "c": -0.018}, "volume_above_measured_percent": -0.4, "vCPU_hours": 0.77, "longest_run": "r²SCANh relaxation (36 atoms, 8 k-points, 5 steps): 48 s on 16 vCPUs (AMD EPYC)"}]}}